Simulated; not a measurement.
{"formula": "BaNiF4", "space_group": "Cmc2_1", "property": "cell", "units": {"volume": "Å³ per atom", "a": "Å", "b": "Å", "c": "Å"}, "notes": ["The measured volume is a single paper's, mostly at room temperature, and other papers' can differ from it by 1 or 2%.", "A calculated cell leaves out zero-point and thermal expansion, unless its method names them.", "The starting structure is a measured one from the Crystallography Open Database, with 12 atoms in the primitive cell.", "The ground states with a U are in r²SCAN+U (U = 2.4 eV on Ni) and PBE+U (U = 6.2 eV on Ni).", "Each ground state has the lowest of a few collinear magnetic orders, which needn't be the real crystal's.", "A method without structure_from relaxed the crystal itself. Its time sums all of its runs on this crystal, with any search of magnetic orders. A method with structure_from starts from that ground state, whose runs its time leaves out, and so does one with relaxed_again_from, which then relaxes the crystal by its own method. Runs on elements and free atoms, which many crystals share, are mostly left out too. Machines differ, so like runs' times can differ severalfold. K-points are counted before symmetry."], "measured": [{"quantity": "volume", "value": 14.59, "conditions": "at an unlisted temperature", "source": "Kim et al., Journal of the American Chemical Society, 2010; COD 4103705"}, {"quantity": "a", "value": 4.159, "conditions": "at an unlisted temperature", "source": "Kim et al., Journal of the American Chemical Society, 2010; COD 4103705"}, {"quantity": "b", "value": 14.492, "conditions": "at an unlisted temperature", "source": "Kim et al., Journal of the American Chemical Society, 2010; COD 4103705"}, {"quantity": "c", "value": 5.808, "conditions": "at an unlisted temperature", "source": "Kim et al., Journal of the American Chemical Society, 2010; COD 4103705"}], "calculated": {"the local density approximation": [{"method": "LDA", "program": "dft", "values": {"volume": 13.31, "a": 4.069, "b": 13.938, "c": 5.634}, "minus_measured": {"volume": -1.28, "a": -0.09, "b": -0.554, "c": -0.174}, "volume_above_measured_percent": -8.7, "magnetic_order": "antiferromagnetic", "vCPU_hours": 1.2, "longest_run": "LDA single point with band energies (24 atoms, 120 k-points, bands at 92 k-points, spin-polarised): 88 s on 16 vCPUs (Intel Xeon)"}], "GGAs": [{"method": "BLYP", "program": "dft", "values": {"volume": 15.73, "a": 4.231, "b": 15.007, "c": 5.945}, "minus_measured": {"volume": 1.14, "a": 0.072, "b": 0.515, "c": 0.137}, "volume_above_measured_percent": 7.8, "magnetic_order": "antiferromagnetic", "vCPU_hours": 0.99, "longest_run": "BLYP single point with band energies (24 atoms, 120 k-points, bands at 84 k-points, spin-polarised): 80 s on 16 vCPUs (Intel Xeon)"}, {"method": "PBE", "program": "dft", "values": {"volume": 15.17, "a": 4.194, "b": 14.801, "c": 5.867}, "minus_measured": {"volume": 0.58, "a": 0.035, "b": 0.309, "c": 0.059}, "volume_above_measured_percent": 4.0, "magnetic_order": "antiferromagnetic", "vCPU_hours": 0.97, "longest_run": "PBE single point with band energies (24 atoms, 120 k-points, bands at 85 k-points, spin-polarised): 74 s on 16 vCPUs (Intel Xeon)"}, {"method": "PBEsol", "program": "dft", "values": {"volume": 14.22, "a": 4.126, "b": 14.399, "c": 5.746}, "minus_measured": {"volume": -0.37, "a": -0.033, "b": -0.093, "c": -0.062}, "volume_above_measured_percent": -2.5, "magnetic_order": "antiferromagnetic", "vCPU_hours": 1.0, "longest_run": "PBEsol single point with band energies (24 atoms, 120 k-points, bands at 87 k-points, spin-polarised): 55 s on 16 vCPUs (AMD EPYC)"}, {"method": "revPBE", "program": "dft", "values": {"volume": 15.91, "a": 4.237, "b": 15.151, "c": 5.946}, "minus_measured": {"volume": 1.32, "a": 0.078, "b": 0.659, "c": 0.138}, "volume_above_measured_percent": 9.0, "magnetic_order": "antiferromagnetic", "vCPU_hours": 0.92, "longest_run": "revPBE single point with band energies (24 atoms, 120 k-points, bands at 85 k-points, spin-polarised): 67 s on 16 vCPUs (Intel Xeon)"}, {"method": "RPBE", "program": "dft", "values": {"volume": 16.14, "a": 4.255, "b": 15.241, "c": 5.971}, "minus_measured": {"volume": 1.55, "a": 0.096, "b": 0.749, "c": 0.163}, "volume_above_measured_percent": 10.6, "magnetic_order": "antiferromagnetic", "vCPU_hours": 0.94, "longest_run": "RPBE single point with band energies (24 atoms, 120 k-points, bands at 85 k-points, spin-polarised): 79 s on 16 vCPUs (Intel Xeon)"}], "GGAs with dispersion forces": [{"method": "PBE+D3", "program": "dft", "values": {"volume": 14.82, "a": 4.182, "b": 14.606, "c": 5.823}, "minus_measured": {"volume": 0.23, "a": 0.023, "b": 0.114, "c": 0.015}, "volume_above_measured_percent": 1.6, "magnetic_order": "antiferromagnetic", "vCPU_hours": 1.1, "longest_run": "PBE+D3 single point (24 atoms, 120 k-points, spin-polarised): 73 s on 16 vCPUs (Intel Xeon)"}, {"method": "revPBE+D3", "program": "dft", "values": {"volume": 15.25, "a": 4.212, "b": 14.788, "c": 5.876}, "minus_measured": {"volume": 0.66, "a": 0.053, "b": 0.296, "c": 0.068}, "volume_above_measured_percent": 4.5, "magnetic_order": "antiferromagnetic", "vCPU_hours": 1.6, "longest_run": "revPBE+D3 single point with band energies (24 atoms, 120 k-points, bands at 85 k-points, spin-polarised): 3.8 min on 16 vCPUs (Intel Xeon)"}], "meta-GGAs": [{"method": "r²SCAN", "program": "dft", "values": {"volume": 14.46, "a": 4.162, "b": 14.416, "c": 5.785}, "minus_measured": {"volume": -0.13, "a": 0.003, "b": -0.076, "c": -0.023}, "volume_above_measured_percent": -0.8, "magnetic_order": "antiferromagnetic", "vCPU_hours": 1.1, "longest_run": "r²SCAN single point with band energies (24 atoms, 120 k-points, bands at 85 k-points, spin-polarised): 1.8 min on 16 vCPUs (Intel Xeon)"}, {"method": "r²SCAN+D3", "program": "dft", "values": {"volume": 14.29, "a": 4.156, "b": 14.319, "c": 5.761}, "minus_measured": {"volume": -0.3, "a": -0.003, "b": -0.173, "c": -0.047}, "volume_above_measured_percent": -2.1, "magnetic_order": "antiferromagnetic", "vCPU_hours": 0.9, "longest_run": "r²SCAN+D3 relaxation (12 atoms, 48 k-points, spin-polarised, 6 steps): 57 s on 4 vCPUs (Intel Xeon)"}, {"method": "r²SCAN+D4", "program": "dft", "values": {"volume": 14.35, "a": 4.158, "b": 14.358, "c": 5.77}, "minus_measured": {"volume": -0.24, "a": -0.001, "b": -0.134, "c": -0.038}, "volume_above_measured_percent": -1.6, "magnetic_order": "antiferromagnetic", "vCPU_hours": 1.0, "longest_run": "r²SCAN+D4 single point with band energies (24 atoms, 120 k-points, bands at 85 k-points, spin-polarised): 64 s on 16 vCPUs (Intel Xeon)"}, {"method": "r²SCAN+rVV10", "program": "dft", "values": {"volume": 14.13, "a": 4.155, "b": 14.219, "c": 5.739}, "minus_measured": {"volume": -0.46, "a": -0.004, "b": -0.273, "c": -0.069}, "volume_above_measured_percent": -3.2, "magnetic_order": "antiferromagnetic", "vCPU_hours": 1.2, "longest_run": "r²SCAN+rVV10 single point with band energies (24 atoms, 120 k-points, bands at 85 k-points, spin-polarised): 69 s on 16 vCPUs (Intel Xeon)"}], "functionals with a Hubbard U": [{"method": "PBE+U", "program": "dft", "values": {"volume": 15.44, "a": 4.205, "b": 14.91, "c": 5.91}, "minus_measured": {"volume": 0.85, "a": 0.046, "b": 0.418, "c": 0.102}, "volume_above_measured_percent": 5.8, "magnetic_order": "antiferromagnetic", "vCPU_hours": 1.3, "longest_run": "PBE+U single point with band energies (24 atoms, 120 k-points, bands at 21 k-points, spin-polarised): 2.3 min on 16 vCPUs (Intel Xeon)"}, {"method": "r²SCAN+U", "program": "dft", "values": {"volume": 14.59, "a": 4.171, "b": 14.468, "c": 5.801}, "minus_measured": {"volume": 0.0, "a": 0.012, "b": -0.024, "c": -0.007}, "volume_above_measured_percent": 0.0, "magnetic_order": "antiferromagnetic", "vCPU_hours": 1.1, "longest_run": "r²SCAN+U single point with band energies (24 atoms, 120 k-points, bands at 84 k-points, spin-polarised): 91 s on 16 vCPUs (Intel Xeon)"}], "hybrid functionals": [{"method": "B3LYP", "program": "dft", "values": {"volume": 15.28, "a": 4.184, "b": 14.847, "c": 5.905}, "minus_measured": {"volume": 0.69, "a": 0.025, "b": 0.355, "c": 0.097}, "volume_above_measured_percent": 4.8, "magnetic_order": "antiferromagnetic", "vCPU_hours": 5.6, "longest_run": "B3LYP single point (24 atoms, 18 k-points, spin-polarised): 5.5 min on 16 vCPUs (Intel Xeon)"}, {"method": "HSE06", "program": "dft", "values": {"volume": 14.87, "a": 4.154, "b": 14.7, "c": 5.845}, "minus_measured": {"volume": 0.28, "a": -0.005, "b": 0.208, "c": 0.037}, "volume_above_measured_percent": 2.0, "magnetic_order": "antiferromagnetic", "vCPU_hours": 4.7, "longest_run": "HSE06 single point (24 atoms, 18 k-points, spin-polarised): 4.0 min on 16 vCPUs (AMD EPYC)"}, {"method": "HSE06+D3", "program": "dft", "values": {"volume": 14.42, "a": 4.137, "b": 14.456, "c": 5.788}, "minus_measured": {"volume": -0.17, "a": -0.022, "b": -0.036, "c": -0.02}, "volume_above_measured_percent": -1.1, "magnetic_order": "antiferromagnetic", "vCPU_hours": 8.0, "longest_run": "HSE06+D3 single point (24 atoms, 18 k-points, spin-polarised): 7.5 min on 16 vCPUs (AMD EPYC)"}, {"method": "HSEsol", "program": "dft", "values": {"volume": 14.19, "a": 4.105, "b": 14.407, "c": 5.76}, "minus_measured": {"volume": -0.4, "a": -0.054, "b": -0.085, "c": -0.048}, "volume_above_measured_percent": -2.7, "magnetic_order": "antiferromagnetic", "vCPU_hours": 32, "longest_run": "HSEsol relaxation (24 atoms, 18 k-points, spin-polarised, 8 steps): 89 min on 16 vCPUs (Intel Xeon)"}, {"method": "PBE0", "program": "dft", "values": {"volume": 14.84, "a": 4.152, "b": 14.685, "c": 5.842}, "minus_measured": {"volume": 0.25, "a": -0.007, "b": 0.193, "c": 0.034}, "volume_above_measured_percent": 1.8, "magnetic_order": "antiferromagnetic", "vCPU_hours": 6.8, "longest_run": "PBE0 relaxation (24 atoms, 18 k-points, spin-polarised, 6 steps): 6.1 min on 16 vCPUs (AMD EPYC)"}, {"method": "r²SCAN0", "program": "dft", "values": {"volume": 14.39, "a": 4.141, "b": 14.427, "c": 5.781}, "minus_measured": {"volume": -0.2, "a": -0.018, "b": -0.065, "c": -0.027}, "volume_above_measured_percent": -1.3, "magnetic_order": "antiferromagnetic", "vCPU_hours": 4.5, "longest_run": "r²SCAN0 single point (24 atoms, 18 k-points, spin-polarised): 3.2 min on 16 vCPUs (AMD EPYC)"}, {"method": "r²SCANh", "program": "dft", "values": {"volume": 14.44, "a": 4.154, "b": 14.42, "c": 5.783}, "minus_measured": {"volume": -0.15, "a": -0.005, "b": -0.072, "c": -0.025}, "volume_above_measured_percent": -1.0, "magnetic_order": "antiferromagnetic", "vCPU_hours": 5.3, "longest_run": "r²SCANh single point (24 atoms, 18 k-points, spin-polarised): 5.5 min on 16 vCPUs (AMD EPYC)"}]}}